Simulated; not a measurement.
{"formula": "Yb2Ti2O7", "space_group": "Fd-3m", "property": "magnetic order and moments", "units": {"spin moment of Yb": "μB"}, "notes": ["A real order can be non-collinear, or repeat over a longer distance than any of the few arrangements that are calculated.", "An ordered moment that is measured by neutrons includes the orbital part, and in an antiferromagnet is lowered by zero-point fluctuations of the spins, while a calculated one is the spin within a sphere.", "An atom's calculated moment is the spin within a sphere whose radius is about 0.4 of its shortest bond. That isn't what is measured: in an ionic crystal it leaves out part of the ion's spin, a tenth in one test. So no difference from a measured moment is worked out.", "The measured volume is a single paper's, mostly at room temperature, and other papers' can differ from it by 1 or 2%.", "A ground state's magnetic order is among collinear orders.", "A ground state's spin moment of Yb is of the spin within an atomic sphere.", "A hybrid's magnetic order is among a few collinear orders from r²SCAN's search.", "The starting structure is a measured one from the Crystallography Open Database, with 22 atoms in the primitive cell.", "Each ground state has the lowest of a few collinear magnetic orders, which needn't be the real crystal's.", "A method without structure_from relaxed the crystal itself. Its time sums all of its runs on this crystal, with any search of magnetic orders. A method with structure_from starts from that ground state, whose runs its time leaves out, and so does one with relaxed_again_from, which then relaxes the crystal by its own method. Runs on elements and free atoms, which many crystals share, are mostly left out too. Machines differ, so like runs' times can differ severalfold. K-points are counted before symmetry."], "notes_on_several_methods": [{"methods": ["LDA", "AM05", "BLYP", "PBE", "PBEsol", "revPBE", "RPBE", "BEEF-vdW", "optB86b-vdW", "optB88-vdW", "PBE+D3", "rev-vdW-DF2", "revPBE+D3", "rVV10", "vdW-DF-cx", "vdW-DF2", "vdW-DF3-opt2", "revTPSS"], "note": "The ground state's runs didn't search the filling of the open d or f shell, so a state of lower energy, perhaps with a gap, may have been missed."}], "measured": [{"quantity": "magnetic order", "value": "ferromagnetic", "conditions": "in a splayed, ice-like pattern, at 0.1 K, by neutron diffraction, on a powder", "source": "Gaudet et al., arXiv:1601.05139, 2016"}, {"quantity": "ordered moment of Yb", "value": 0.95, "conditions": "at 0.06 K, by neutron diffraction, on a powder", "source": "Yaouanc et al., arXiv:1602.02025, 2016", "remark": "In Yb the orbital moment adds to the spin and is the larger, so the measured moment can't be compared with a calculated spin, and any nearness of the two is chance."}], "calculated": {"the local density approximation": [{"method": "LDA", "program": "our DFT code", "values": {"magnetic order": "ferromagnetic", "spin moment of Yb": 0.77}, "volume_above_measured_percent": -4.1, "vCPU_hours": 9.4, "longest_run": "Our DFT code, LDA single point (44 atoms, 256 k-points, spin-polarised): 13 min on 16 vCPUs (Intel Xeon)"}], "GGAs": [{"method": "AM05", "program": "VASP 6.6.1", "values": {"magnetic order": "ferromagnetic", "spin moment of Yb": 0.76}, "volume_above_measured_percent": -0.7}, {"method": "BLYP", "program": "our DFT code", "qualified_as": {"magnetic order": "undecided"}, "values": {"magnetic order": "ferromagnetic", "spin moment of Yb": 0.77}, "volume_above_measured_percent": 5.5, "vCPU_hours": 3.3, "longest_run": "Our DFT code, BLYP single point (44 atoms, 216 k-points, spin-polarised): 4.8 min on 16 vCPUs (AMD EPYC)"}, {"method": "PBE", "program": "our DFT code", "values": {"magnetic order": "ferromagnetic", "spin moment of Yb": 0.77}, "volume_above_measured_percent": 2.5, "vCPU_hours": 2.6, "longest_run": "Our DFT code, PBE single point (44 atoms, 216 k-points, spin-polarised): 4.2 min on 16 vCPUs (AMD EPYC)"}, {"method": "PBEsol", "program": "our DFT code", "values": {"magnetic order": "ferromagnetic", "spin moment of Yb": 0.78}, "volume_above_measured_percent": -1.2, "vCPU_hours": 3.9, "longest_run": "Our DFT code, PBEsol single point (44 atoms, 216 k-points, spin-polarised): 9.1 min on 16 vCPUs (Intel Xeon)"}, {"method": "revPBE", "program": "our DFT code", "values": {"magnetic order": "ferromagnetic", "spin moment of Yb": 0.76}, "volume_above_measured_percent": 4.7, "vCPU_hours": 5.7, "longest_run": "Our DFT code, revPBE single point (44 atoms, 216 k-points, spin-polarised): 13 min on 16 vCPUs (Intel Xeon)"}, {"method": "RPBE", "program": "our DFT code", "qualified_as": {"magnetic order": "undecided"}, "values": {"magnetic order": "ferromagnetic", "spin moment of Yb": 0.76}, "volume_above_measured_percent": 5.5, "vCPU_hours": 3.6, "longest_run": "Our DFT code, RPBE single point (44 atoms, 216 k-points, spin-polarised): 7.6 min on 16 vCPUs (Intel Xeon)"}], "GGAs with dispersion forces": [{"method": "BEEF-vdW", "program": "VASP 6.6.1", "qualified_as": {"magnetic order": "undecided"}, "values": {"magnetic order": "ferromagnetic", "spin moment of Yb": 0.74}, "volume_above_measured_percent": 4.3}, {"method": "optB86b-vdW", "program": "VASP 6.6.1", "values": {"magnetic order": "ferromagnetic", "spin moment of Yb": 0.77}, "volume_above_measured_percent": 0.6}, {"method": "optB88-vdW", "program": "VASP 6.6.1", "qualified_as": {"magnetic order": "undecided"}, "values": {"magnetic order": "ferromagnetic", "spin moment of Yb": 0.77}, "volume_above_measured_percent": 1.5}, {"method": "PBE+D3", "program": "our DFT code", "values": {"magnetic order": "ferromagnetic", "spin moment of Yb": 0.78}, "volume_above_measured_percent": 0.5, "vCPU_hours": 2.8, "longest_run": "Our DFT code, PBE+D3 single point (44 atoms, 216 k-points, spin-polarised): 4.0 min on 16 vCPUs (AMD EPYC)"}, {"method": "rev-vdW-DF2", "program": "VASP 6.6.1", "values": {"magnetic order": "ferromagnetic", "spin moment of Yb": 0.77}, "volume_above_measured_percent": 0.7}, {"method": "revPBE+D3", "program": "our DFT code", "qualified_as": {"magnetic order": "undecided"}, "values": {"magnetic order": "ferromagnetic", "spin moment of Yb": 0.78}, "volume_above_measured_percent": 0.6, "vCPU_hours": 3.3, "longest_run": "Our DFT code, revPBE+D3 single point (44 atoms, 216 k-points, spin-polarised): 7.4 min on 16 vCPUs (Intel Xeon)"}, {"method": "rVV10", "program": "VASP 6.6.1", "qualified_as": {"magnetic order": "undecided"}, "values": {"magnetic order": "ferromagnetic", "spin moment of Yb": 0.8}, "volume_above_measured_percent": 3.3}, {"method": "vdW-DF-cx", "program": "VASP 6.6.1", "values": {"magnetic order": "ferromagnetic", "spin moment of Yb": 0.77}, "volume_above_measured_percent": -0.5}, {"method": "vdW-DF2", "program": "VASP 6.6.1", "qualified_as": {"magnetic order": "undecided"}, "values": {"magnetic order": "ferromagnetic", "spin moment of Yb": 0.78}, "volume_above_measured_percent": 7.4}, {"method": "vdW-DF3-opt2", "program": "VASP 6.6.1", "values": {"magnetic order": "ferromagnetic", "spin moment of Yb": 0.77}, "volume_above_measured_percent": 0.4}], "meta-GGAs": [{"method": "LAK", "program": "VASP 6.6.1", "qualified_as": {"magnetic order": "undecided"}, "values": {"magnetic order": "ferromagnetic", "spin moment of Yb": 0.92}, "volume_above_measured_percent": 1.8}, {"method": "MS2", "program": "VASP 6.6.1", "qualified_as": {"magnetic order": "undecided"}, "values": {"magnetic order": "ferromagnetic", "spin moment of Yb": 0.89}, "volume_above_measured_percent": -0.2}, {"method": "revTPSS", "program": "VASP 6.6.1", "qualified_as": {"magnetic order": "undecided"}, "values": {"magnetic order": "ferromagnetic", "spin moment of Yb": 0.84}, "volume_above_measured_percent": 0.4}, {"method": "r²SCAN", "program": "our DFT code", "qualified_as": {"magnetic order": "undecided"}, "values": {"magnetic order": "ferromagnetic", "spin moment of Yb": 0.9}, "volume_above_measured_percent": -0.5, "vCPU_hours": 2.0, "longest_run": "Our DFT code, r²SCAN single point (44 atoms, 108 k-points, spin-polarised): 3.5 min on 16 vCPUs (AMD EPYC)"}, {"method": "r²SCAN", "program": "VASP 6.6.1", "qualified_as": {"magnetic order": "undecided"}, "values": {"magnetic order": "ferromagnetic", "spin moment of Yb": 0.89}, "volume_above_measured_percent": -0.4}, {"method": "r²SCAN+D3", "program": "our DFT code", "qualified_as": {"magnetic order": "undecided"}, "values": {"magnetic order": "ferromagnetic", "spin moment of Yb": 0.9}, "volume_above_measured_percent": -1.4, "vCPU_hours": 1.7, "longest_run": "Our DFT code, r²SCAN+D3 single point (44 atoms, 108 k-points, spin-polarised): 2.4 min on 16 vCPUs (AMD EPYC)"}, {"method": "r²SCAN+D4", "program": "our DFT code", "qualified_as": {"magnetic order": "undecided"}, "values": {"magnetic order": "ferromagnetic", "spin moment of Yb": 0.9}, "volume_above_measured_percent": -1.2, "vCPU_hours": 1.8, "longest_run": "Our DFT code, r²SCAN+D4 single point (44 atoms, 108 k-points, spin-polarised): 2.4 min on 16 vCPUs (AMD EPYC)"}, {"method": "r²SCAN+rVV10", "program": "our DFT code", "qualified_as": {"magnetic order": "undecided"}, "values": {"magnetic order": "ferromagnetic", "spin moment of Yb": 0.9}, "volume_above_measured_percent": -1.3, "vCPU_hours": 2.5, "longest_run": "Our DFT code, r²SCAN+rVV10 single point (44 atoms, 32 k-points, spin-polarised, light settings): 1.9 min on 16 vCPUs (Intel Xeon)"}, {"method": "SCAN", "program": "VASP 6.6.1", "values": {"magnetic order": "ferromagnetic", "spin moment of Yb": 0.89}, "volume_above_measured_percent": -1.2}], "hybrid functionals": [{"method": "B3LYP", "program": "our DFT code", "qualified_as": {"magnetic order": "undecided"}, "values": {"magnetic order": "ferromagnetic", "spin moment of Yb": 0.96}, "volume_above_measured_percent": 1.5, "vCPU_hours": 53, "longest_run": "Our DFT code, B3LYP relaxation (44 atoms, 16 k-points, spin-polarised, 4 steps): 54 min on 32 vCPUs (Intel Xeon)"}, {"method": "HSE06", "program": "our DFT code", "qualified_as": {"magnetic order": "undecided"}, "values": {"magnetic order": "ferromagnetic", "spin moment of Yb": 0.97}, "volume_above_measured_percent": -1.0, "vCPU_hours": 51, "longest_run": "Our DFT code, HSE06 relaxation (44 atoms, 16 k-points, spin-polarised, 4 steps): 53 min on 32 vCPUs (AMD EPYC)"}, {"method": "HSE06+D3", "program": "our DFT code", "qualified_as": {"magnetic order": "undecided"}, "values": {"magnetic order": "ferromagnetic", "spin moment of Yb": 0.97}, "volume_above_measured_percent": -3.2, "vCPU_hours": 49, "longest_run": "Our DFT code, HSE06+D3 relaxation (44 atoms, 32 k-points, spin-polarised, 4 steps): 36 min on 32 vCPUs (Intel Xeon)"}, {"method": "HSEsol", "program": "our DFT code", "qualified_as": {"magnetic order": "undecided"}, "values": {"magnetic order": "ferromagnetic", "spin moment of Yb": 0.97}, "volume_above_measured_percent": -3.2, "vCPU_hours": 47, "longest_run": "Our DFT code, HSEsol relaxation (44 atoms, 16 k-points, spin-polarised, 4 steps): 34 min on 32 vCPUs (AMD EPYC)"}, {"method": "PBE0", "program": "our DFT code", "qualified_as": {"magnetic order": "undecided"}, "values": {"magnetic order": "ferromagnetic", "spin moment of Yb": 0.97}, "volume_above_measured_percent": -1.0, "vCPU_hours": 45, "longest_run": "Our DFT code, PBE0 relaxation (44 atoms, 16 k-points, spin-polarised, 4 steps): 33 min on 32 vCPUs (Intel Xeon)"}, {"method": "r²SCAN0", "program": "our DFT code", "qualified_as": {"magnetic order": "undecided"}, "values": {"magnetic order": "ferromagnetic", "spin moment of Yb": 0.98}, "volume_above_measured_percent": -2.1, "vCPU_hours": 51, "longest_run": "Our DFT code, r²SCAN0 relaxation (44 atoms, 16 k-points, spin-polarised, 4 steps): 47 min on 32 vCPUs (Intel Xeon)"}, {"method": "r²SCANh", "program": "our DFT code", "qualified_as": {"magnetic order": "undecided"}, "values": {"magnetic order": "ferromagnetic", "spin moment of Yb": 0.95}, "volume_above_measured_percent": -1.3, "vCPU_hours": 30, "longest_run": "Our DFT code, r²SCANh relaxation (44 atoms, 16 k-points, spin-polarised, 4 steps): 22 min on 32 vCPUs (AMD EPYC)"}]}, "without_a_value": [{"methods": ["OFR2 in VASP"], "why": "Our set-up doesn't run it."}]}